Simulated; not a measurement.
{"formula": "K2O", "space_group": "Fm-3m", "property": "cell", "units": {"volume": "Å³ per atom", "a": "Å"}, "notes": ["The measured volume is a single paper's, mostly at room temperature, and other papers' can differ from it by 1 or 2%.", "A calculated cell leaves out zero-point and thermal expansion, unless its method names them.", "The starting structure is a measured one from the Crystallography Open Database, with 3 atoms in the primitive cell.", "A method without structure_from relaxed the crystal itself. Its time sums all of its runs on this crystal, with any search of magnetic orders. A method with structure_from starts from that ground state, whose runs its time leaves out, and so does one with relaxed_again_from, which then relaxes the crystal by its own method. Runs on elements and free atoms, which many crystals share, are mostly left out too. Machines differ, so like runs' times can differ severalfold. K-points are counted before symmetry."], "measured": [{"quantity": "volume", "value": 22.22, "conditions": "at an unlisted temperature", "source": "Zintl et al., Zeitschrift für Elektrochemie und angewandte physikalische Chemie 40, 588, 1934; COD 1010878", "remark": "Cells that old were often given in kX units, and so may be 0.2% too short."}, {"quantity": "a", "value": 6.436, "conditions": "at an unlisted temperature", "source": "Zintl et al., Zeitschrift für Elektrochemie und angewandte physikalische Chemie 40, 588, 1934; COD 1010878"}], "calculated": {"learned potentials": [{"method": "MACE-MPA-0 (a learned potential that was trained on PBE), at its own relaxed structure and not DFT's", "program": "UPET 0.3.1; MACE 0.3.16; ASE 3.30", "calculation": "a look by learned potentials", "values": {"volume": 23.01}, "minus_measured": {"volume": 0.79}, "vCPU_hours": 0.41, "longest_run": "The learned potentials MACE-MPA-0, PET-MAD, PET-OMat and PET-OMATPES, relaxation in each (24 atoms): 50 s on 4 vCPUs (AMD EPYC)", "time_is_shared_with": ["PET-MAD", "PET-OMATPES", "PET-OMat"]}, {"method": "PET-MAD (a learned potential that was trained on r²SCAN), at its own relaxed structure and not DFT's", "program": "UPET 0.3.1; MACE 0.3.16; ASE 3.30", "calculation": "a look by learned potentials", "values": {"volume": 21.47}, "minus_measured": {"volume": -0.75}, "vCPU_hours": 0.41, "longest_run": "The learned potentials MACE-MPA-0, PET-MAD, PET-OMat and PET-OMATPES, relaxation in each (24 atoms): 50 s on 4 vCPUs (AMD EPYC)", "time_is_shared_with": ["PET-OMATPES", "PET-OMat", "MACE-MPA-0"]}, {"method": "PET-OMat (a learned potential that was trained on PBE), at its own relaxed structure and not DFT's", "program": "UPET 0.3.1; MACE 0.3.16; ASE 3.30", "calculation": "a look by learned potentials", "values": {"volume": 22.74}, "minus_measured": {"volume": 0.52}, "vCPU_hours": 0.41, "longest_run": "The learned potentials MACE-MPA-0, PET-MAD, PET-OMat and PET-OMATPES, relaxation in each (24 atoms): 50 s on 4 vCPUs (AMD EPYC)", "time_is_shared_with": ["PET-MAD", "PET-OMATPES", "MACE-MPA-0"]}, {"method": "PET-OMATPES (a learned potential that was trained on r²SCAN), at its own relaxed structure and not DFT's", "program": "UPET 0.3.1; MACE 0.3.16; ASE 3.30", "calculation": "a look by learned potentials", "values": {"volume": 21.48}, "minus_measured": {"volume": -0.74}, "vCPU_hours": 0.41, "longest_run": "The learned potentials MACE-MPA-0, PET-MAD, PET-OMat and PET-OMATPES, relaxation in each (24 atoms): 50 s on 4 vCPUs (AMD EPYC)", "time_is_shared_with": ["PET-MAD", "PET-OMat", "MACE-MPA-0"]}], "the local density approximation": [{"method": "LDA", "program": "our DFT code", "values": {"volume": 19.69, "a": 6.182}, "minus_measured": {"volume": -2.53, "a": -0.254}, "volume_above_measured_percent": -11.4, "vCPU_hours": 0.028, "longest_run": "Our DFT code, LDA relaxation (3 atoms, 5×5×5 k-mesh, 6 steps): 6 s on 4 vCPUs (AMD EPYC)"}], "GGAs": [{"method": "AM05", "program": "VASP 6.6.1", "values": {"volume": 21.78, "a": 6.394}, "minus_measured": {"volume": -0.44, "a": -0.042}, "volume_above_measured_percent": -1.9}, {"method": "BLYP", "program": "our DFT code", "values": {"volume": 23.46, "a": 6.554}, "minus_measured": {"volume": 1.24, "a": 0.118}, "volume_above_measured_percent": 5.6, "vCPU_hours": 0.034, "longest_run": "Our DFT code, BLYP relaxation (3 atoms, 5×5×5 k-mesh, 5 steps): 7 s on 4 vCPUs (AMD EPYC)"}, {"method": "PBE", "program": "VASP 6.6.1", "values": {"volume": 22.55, "a": 6.468}, "minus_measured": {"volume": 0.33, "a": 0.032}, "volume_above_measured_percent": 1.5}, {"method": "PBE", "program": "our DFT code", "values": {"volume": 22.67, "a": 6.479}, "minus_measured": {"volume": 0.45, "a": 0.043}, "volume_above_measured_percent": 2.0, "vCPU_hours": 0.031, "longest_run": "Our DFT code, PBE relaxation (3 atoms, 5×5×5 k-mesh, 5 steps): 6 s on 4 vCPUs (AMD EPYC)"}, {"method": "PBEsol", "program": "our DFT code", "values": {"volume": 21.2, "a": 6.336}, "minus_measured": {"volume": -1.02, "a": -0.1}, "volume_above_measured_percent": -4.6, "vCPU_hours": 0.032, "longest_run": "Our DFT code, PBEsol relaxation (3 atoms, 5×5×5 k-mesh, 4 steps): 7 s on 4 vCPUs (AMD EPYC)"}, {"method": "PBEsol", "program": "VASP 6.6.1", "values": {"volume": 21.16, "a": 6.332}, "minus_measured": {"volume": -1.06, "a": -0.104}, "volume_above_measured_percent": -4.8}, {"method": "revPBE", "program": "our DFT code", "values": {"volume": 24.05, "a": 6.608}, "minus_measured": {"volume": 1.83, "a": 0.172}, "volume_above_measured_percent": 8.2, "vCPU_hours": 0.033, "longest_run": "Our DFT code, revPBE relaxation (3 atoms, 5×5×5 k-mesh, 5 steps): 7 s on 4 vCPUs (AMD EPYC)"}, {"method": "RPBE", "program": "our DFT code", "values": {"volume": 24.45, "a": 6.645}, "minus_measured": {"volume": 2.23, "a": 0.209}, "volume_above_measured_percent": 10.0, "vCPU_hours": 0.036, "longest_run": "Our DFT code, RPBE relaxation (3 atoms, 5×5×5 k-mesh, 6 steps): 8 s on 4 vCPUs (AMD EPYC)"}], "GGAs with dispersion forces": [{"method": "BEEF-vdW", "program": "VASP 6.6.1", "values": {"volume": 23.42, "a": 6.551}, "minus_measured": {"volume": 1.2, "a": 0.115}, "volume_above_measured_percent": 5.4}, {"method": "optB86b-vdW", "program": "VASP 6.6.1", "values": {"volume": 21.46, "a": 6.362}, "minus_measured": {"volume": -0.76, "a": -0.074}, "volume_above_measured_percent": -3.4}, {"method": "optB88-vdW", "program": "VASP 6.6.1", "values": {"volume": 21.53, "a": 6.369}, "minus_measured": {"volume": -0.69, "a": -0.067}, "volume_above_measured_percent": -3.1}, {"method": "PBE+D3", "program": "our DFT code", "values": {"volume": 21.47, "a": 6.363}, "minus_measured": {"volume": -0.75, "a": -0.073}, "volume_above_measured_percent": -3.3, "vCPU_hours": 0.036, "longest_run": "Our DFT code, PBE+D3 single point (3 atoms, 5×5×5 k-mesh, spin-polarised): 6 s on 4 vCPUs (AMD EPYC)"}, {"method": "rev-vdW-DF2", "program": "VASP 6.6.1", "values": {"volume": 21.63, "a": 6.379}, "minus_measured": {"volume": -0.59, "a": -0.057}, "volume_above_measured_percent": -2.6}, {"method": "revPBE+D3", "program": "our DFT code", "values": {"volume": 21.82, "a": 6.398}, "minus_measured": {"volume": -0.4, "a": -0.038}, "volume_above_measured_percent": -1.8, "vCPU_hours": 0.033, "longest_run": "Our DFT code, revPBE+D3 relaxation (3 atoms, 5×5×5 k-mesh, 4 steps): 6 s on 4 vCPUs (AMD EPYC)"}, {"method": "rVV10", "program": "VASP 6.6.1", "values": {"volume": 21.84, "a": 6.4}, "minus_measured": {"volume": -0.38, "a": -0.036}, "volume_above_measured_percent": -1.7}, {"method": "vdW-DF-cx", "program": "VASP 6.6.1", "values": {"volume": 21.47, "a": 6.363}, "minus_measured": {"volume": -0.75, "a": -0.073}, "volume_above_measured_percent": -3.4}, {"method": "vdW-DF2", "program": "VASP 6.6.1", "values": {"volume": 23.0, "a": 6.511}, "minus_measured": {"volume": 0.78, "a": 0.075}, "volume_above_measured_percent": 3.5}, {"method": "vdW-DF3-opt2", "program": "VASP 6.6.1", "values": {"volume": 21.36, "a": 6.353}, "minus_measured": {"volume": -0.86, "a": -0.083}, "volume_above_measured_percent": -3.8}], "meta-GGAs": [{"method": "LAK", "program": "VASP 6.6.1", "values": {"volume": 21.57, "a": 6.373}, "minus_measured": {"volume": -0.65, "a": -0.063}, "volume_above_measured_percent": -2.9}, {"method": "MS2", "program": "VASP 6.6.1", "values": {"volume": 21.62, "a": 6.378}, "minus_measured": {"volume": -0.6, "a": -0.058}, "volume_above_measured_percent": -2.7}, {"method": "revTPSS", "program": "VASP 6.6.1", "values": {"volume": 22.0, "a": 6.415}, "minus_measured": {"volume": -0.22, "a": -0.021}, "volume_above_measured_percent": -1.0}, {"method": "r²SCAN", "program": "our DFT code", "values": {"volume": 21.47, "a": 6.363}, "minus_measured": {"volume": -0.75, "a": -0.073}, "volume_above_measured_percent": -3.3, "vCPU_hours": 0.03, "longest_run": "Our DFT code, r²SCAN relaxation (3 atoms, 5×5×5 k-mesh, 2 steps): 5 s on 4 vCPUs (AMD EPYC)"}, {"method": "r²SCAN", "program": "VASP 6.6.1", "values": {"volume": 21.43, "a": 6.36}, "minus_measured": {"volume": -0.79, "a": -0.076}, "volume_above_measured_percent": -3.5}, {"method": "r²SCAN", "program": "ABINIT 10.8.3", "values": {"volume": 21.63, "a": 6.379}, "minus_measured": {"volume": -0.59, "a": -0.057}, "volume_above_measured_percent": -2.7}, {"method": "r²SCAN+D3", "program": "our DFT code", "values": {"volume": 20.95, "a": 6.312}, "minus_measured": {"volume": -1.27, "a": -0.124}, "volume_above_measured_percent": -5.7, "vCPU_hours": 0.036, "longest_run": "Our DFT code, r²SCAN+D3 relaxation (3 atoms, 5×5×5 k-mesh, 5 steps): 7 s on 4 vCPUs (AMD EPYC)"}, {"method": "r²SCAN+D4", "program": "our DFT code", "values": {"volume": 21.29, "a": 6.345}, "minus_measured": {"volume": -0.93, "a": -0.091}, "volume_above_measured_percent": -4.2, "vCPU_hours": 0.033, "longest_run": "Our DFT code, r²SCAN+D4 relaxation (3 atoms, 5×5×5 k-mesh, 4 steps): 7 s on 4 vCPUs (AMD EPYC)"}, {"method": "r²SCAN+rVV10", "program": "our DFT code", "values": {"volume": 21.07, "a": 6.323}, "minus_measured": {"volume": -1.15, "a": -0.113}, "volume_above_measured_percent": -5.2, "vCPU_hours": 0.038, "longest_run": "Our DFT code, r²SCAN+rVV10 relaxation (3 atoms, 5×5×5 k-mesh, 4 steps): 8 s on 4 vCPUs (AMD EPYC)"}, {"method": "SCAN", "program": "VASP 6.6.1", "values": {"volume": 21.17, "a": 6.334}, "minus_measured": {"volume": -1.05, "a": -0.102}, "volume_above_measured_percent": -4.7}], "hybrid functionals": [{"method": "B3LYP", "program": "our DFT code", "values": {"volume": 22.39, "a": 6.453}, "minus_measured": {"volume": 0.17, "a": 0.017}, "volume_above_measured_percent": 0.8, "vCPU_hours": 0.12, "longest_run": "Our DFT code, B3LYP relaxation (3 atoms, 5×5×5 k-mesh, 4 steps): 13 s on 16 vCPUs (Intel Xeon)"}, {"method": "HSE06", "program": "our DFT code", "values": {"volume": 21.76, "a": 6.392}, "minus_measured": {"volume": -0.46, "a": -0.044}, "volume_above_measured_percent": -2.0, "vCPU_hours": 0.13, "longest_run": "Our DFT code, HSE06 relaxation (3 atoms, 5×5×5 k-mesh, 4 steps): 14 s on 16 vCPUs (Intel Xeon)"}, {"method": "HSE06", "program": "VASP 6.6.1", "values": {"volume": 21.7, "a": 6.386}, "minus_measured": {"volume": -0.52, "a": -0.05}, "volume_above_measured_percent": -2.3}, {"method": "HSE06+D3", "program": "our DFT code", "values": {"volume": 20.23, "a": 6.238}, "minus_measured": {"volume": -1.99, "a": -0.198}, "volume_above_measured_percent": -9.0, "vCPU_hours": 0.11, "longest_run": "Our DFT code, r²SCAN+rVV10 relaxation (3 atoms, 5×5×5 k-mesh, 4 steps): 8 s on 4 vCPUs (AMD EPYC)"}, {"method": "HSEsol", "program": "our DFT code", "values": {"volume": 20.79, "a": 6.295}, "minus_measured": {"volume": -1.43, "a": -0.141}, "volume_above_measured_percent": -6.4, "vCPU_hours": 0.11, "longest_run": "Our DFT code, HSEsol relaxation (3 atoms, 5×5×5 k-mesh, 4 steps): 12 s on 16 vCPUs (Intel Xeon)"}, {"method": "PBE0", "program": "our DFT code", "values": {"volume": 21.73, "a": 6.389}, "minus_measured": {"volume": -0.49, "a": -0.047}, "volume_above_measured_percent": -2.2, "vCPU_hours": 0.089, "longest_run": "Our DFT code, PBE0 relaxation (3 atoms, 5×5×5 k-mesh, 4 steps): 6 s on 16 vCPUs (AMD EPYC)"}, {"method": "r²SCAN0", "program": "our DFT code", "values": {"volume": 21.14, "a": 6.33}, "minus_measured": {"volume": -1.08, "a": -0.106}, "volume_above_measured_percent": -4.8, "vCPU_hours": 0.14, "longest_run": "Our DFT code, r²SCAN0 single point with band energies (3 atoms, 5×5×5 k-mesh, bands at 1 k-point): 13 s on 16 vCPUs (Intel Xeon)"}, {"method": "r²SCANh", "program": "our DFT code", "values": {"volume": 21.33, "a": 6.349}, "minus_measured": {"volume": -0.89, "a": -0.087}, "volume_above_measured_percent": -4.0, "vCPU_hours": 0.1, "longest_run": "Our DFT code, r²SCANh single point with band energies (3 atoms, 5×5×5 k-mesh, bands at 1 k-point): 8 s on 16 vCPUs (AMD EPYC)"}]}, "without_a_value": [{"methods": ["r²SCAN-L in VASP"], "why": "Our set-up doesn't run it."}, {"methods": ["OFR2 in VASP"], "why": "Our set-up doesn't run it."}]}